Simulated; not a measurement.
{"formula": "LaAl2", "space_group": "Fd-3m", "property": "Sommerfeld coefficient", "units": {"Sommerfeld coefficient": "mJ/(mol K²)"}, "notes": ["A measured coefficient includes the enhancement of the electrons' mass by phonons and by spin fluctuations.", "A value from a ground state's bands leaves out spin–orbit coupling.", "The starting structure is a calculated one from the Materials Project, with 6 atoms in the primitive cell.", "A method without structure_from relaxed the crystal itself. Its time sums all of its runs on this crystal, with any search of magnetic orders. A method with structure_from starts from that ground state, whose runs its time leaves out, and so does one with relaxed_again_from, which then relaxes the crystal by its own method. Runs on elements and free atoms, which many crystals share, are mostly left out too. Machines differ, so like runs' times can differ severalfold. K-points are counted before symmetry."], "measured": [{"quantity": "Sommerfeld coefficient", "value": 11, "conditions": "from the low-temperature heat capacity, on a polycrystal", "source": "Hungsberg, thesis, 1970"}], "calculated": {"the local density approximation": [{"method": "LDA's bands alone, averaged over about 0.1 eV", "program": "our DFT code", "values": {"Sommerfeld coefficient": 4.57}, "minus_measured": {"Sommerfeld coefficient": -6.43}, "vCPU_hours": 0.18, "longest_run": "Our DFT code, LDA single point (12 atoms, 216 k-points, spin-polarised, light settings): 21 s on 4 vCPUs (Intel Xeon)"}], "GGAs": [{"method": "AM05's bands alone, averaged over about 0.1 eV", "program": "VASP 6.6.1", "values": {"Sommerfeld coefficient": 4.62}, "minus_measured": {"Sommerfeld coefficient": -6.38}}, {"method": "BLYP's bands alone, averaged over about 0.1 eV", "program": "our DFT code", "values": {"Sommerfeld coefficient": 5.39}, "minus_measured": {"Sommerfeld coefficient": -5.61}, "vCPU_hours": 0.15, "longest_run": "Our DFT code, BLYP single point (12 atoms, 108 k-points, spin-polarised, light settings): 19 s on 4 vCPUs (Intel Xeon)"}, {"method": "PBE's bands alone, averaged over about 0.1 eV", "program": "our DFT code", "values": {"Sommerfeld coefficient": 4.88}, "minus_measured": {"Sommerfeld coefficient": -6.12}, "vCPU_hours": 0.12, "longest_run": "Our DFT code, PBE single point (12 atoms, 108 k-points, spin-polarised, light settings): 15 s on 4 vCPUs (Intel Xeon)"}, {"method": "PBEsol's bands alone, averaged over about 0.1 eV", "program": "our DFT code", "values": {"Sommerfeld coefficient": 4.68}, "minus_measured": {"Sommerfeld coefficient": -6.32}, "vCPU_hours": 0.12, "longest_run": "Our DFT code, PBEsol single point (12 atoms, 108 k-points, spin-polarised, light settings): 12 s on 4 vCPUs (Intel Xeon)"}, {"method": "revPBE's bands alone, averaged over about 0.1 eV", "program": "our DFT code", "values": {"Sommerfeld coefficient": 4.99}, "minus_measured": {"Sommerfeld coefficient": -6.01}, "vCPU_hours": 0.12, "longest_run": "Our DFT code, revPBE single point (12 atoms, 108 k-points, spin-polarised, light settings): 16 s on 4 vCPUs (AMD EPYC)"}, {"method": "RPBE's bands alone, averaged over about 0.1 eV", "program": "our DFT code", "values": {"Sommerfeld coefficient": 5.03}, "minus_measured": {"Sommerfeld coefficient": -5.97}, "vCPU_hours": 0.12, "longest_run": "Our DFT code, RPBE single point (12 atoms, 108 k-points, spin-polarised, light settings): 12 s on 4 vCPUs (Intel Xeon)"}], "GGAs with dispersion forces": [{"method": "BEEF-vdW's bands alone, averaged over about 0.1 eV", "program": "VASP 6.6.1", "values": {"Sommerfeld coefficient": 4.84}, "minus_measured": {"Sommerfeld coefficient": -6.16}}, {"method": "optB86b-vdW's bands alone, averaged over about 0.1 eV", "program": "VASP 6.6.1", "values": {"Sommerfeld coefficient": 4.79}, "minus_measured": {"Sommerfeld coefficient": -6.21}}, {"method": "optB88-vdW's bands alone, averaged over about 0.1 eV", "program": "VASP 6.6.1", "values": {"Sommerfeld coefficient": 4.93}, "minus_measured": {"Sommerfeld coefficient": -6.07}}, {"method": "PBE+D3's bands alone, averaged over about 0.1 eV", "program": "our DFT code", "values": {"Sommerfeld coefficient": 4.57}, "minus_measured": {"Sommerfeld coefficient": -6.43}, "vCPU_hours": 0.1, "longest_run": "Our DFT code, PBE+D3 single point (12 atoms, 108 k-points, spin-polarised, light settings): 11 s on 4 vCPUs (Intel Xeon)"}, {"method": "rev-vdW-DF2's bands alone, averaged over about 0.1 eV", "program": "VASP 6.6.1", "values": {"Sommerfeld coefficient": 4.83}, "minus_measured": {"Sommerfeld coefficient": -6.17}}, {"method": "revPBE+D3's bands alone, averaged over about 0.1 eV", "program": "our DFT code", "values": {"Sommerfeld coefficient": 4.43}, "minus_measured": {"Sommerfeld coefficient": -6.57}, "vCPU_hours": 0.11, "longest_run": "Our DFT code, revPBE+D3 single point (12 atoms, 256 k-points, spin-polarised, light settings): 16 s on 4 vCPUs (AMD EPYC)"}, {"method": "rVV10's bands alone, averaged over about 0.1 eV", "program": "VASP 6.6.1", "values": {"Sommerfeld coefficient": 4.98}, "minus_measured": {"Sommerfeld coefficient": -6.02}}, {"method": "vdW-DF-cx's bands alone, averaged over about 0.1 eV", "program": "VASP 6.6.1", "values": {"Sommerfeld coefficient": 4.71}, "minus_measured": {"Sommerfeld coefficient": -6.29}}, {"method": "vdW-DF2's bands alone, averaged over about 0.1 eV", "program": "VASP 6.6.1", "values": {"Sommerfeld coefficient": 5.4}, "minus_measured": {"Sommerfeld coefficient": -5.6}}, {"method": "vdW-DF3-opt2's bands alone, averaged over about 0.1 eV", "program": "VASP 6.6.1", "values": {"Sommerfeld coefficient": 4.79}, "minus_measured": {"Sommerfeld coefficient": -6.21}}], "meta-GGAs": [{"method": "LAK's bands alone, averaged over about 0.1 eV", "program": "VASP 6.6.1", "values": {"Sommerfeld coefficient": 4.53}, "minus_measured": {"Sommerfeld coefficient": -6.47}}, {"method": "MS2's bands alone, averaged over about 0.1 eV", "program": "VASP 6.6.1", "values": {"Sommerfeld coefficient": 4.76}, "minus_measured": {"Sommerfeld coefficient": -6.24}}, {"method": "revTPSS's bands alone, averaged over about 0.1 eV", "program": "VASP 6.6.1", "values": {"Sommerfeld coefficient": 4.8}, "minus_measured": {"Sommerfeld coefficient": -6.2}}, {"method": "r²SCAN's bands alone, averaged over about 0.1 eV", "program": "our DFT code", "values": {"Sommerfeld coefficient": 4.37}, "minus_measured": {"Sommerfeld coefficient": -6.63}, "vCPU_hours": 0.096, "longest_run": "Our DFT code, r²SCAN single point (12 atoms, 108 k-points, spin-polarised, light settings): 14 s on 4 vCPUs (Intel Xeon)"}, {"method": "r²SCAN's bands alone, averaged over about 0.1 eV", "program": "VASP 6.6.1", "values": {"Sommerfeld coefficient": 4.29}, "minus_measured": {"Sommerfeld coefficient": -6.71}}, {"method": "r²SCAN+D3's bands alone, averaged over about 0.1 eV", "program": "our DFT code", "values": {"Sommerfeld coefficient": 4.23}, "minus_measured": {"Sommerfeld coefficient": -6.77}, "vCPU_hours": 0.09, "longest_run": "Our DFT code, r²SCAN+D3 single point (6 atoms, 6×6×6 k-mesh, spin-polarised, light settings): 10 s on 4 vCPUs (Intel Xeon)"}, {"method": "r²SCAN+D4's bands alone, averaged over about 0.1 eV", "program": "our DFT code", "values": {"Sommerfeld coefficient": 4.29}, "minus_measured": {"Sommerfeld coefficient": -6.71}, "vCPU_hours": 0.11, "longest_run": "Our DFT code, r²SCAN+D4 single point (12 atoms, 108 k-points, spin-polarised, light settings): 14 s on 4 vCPUs (AMD EPYC)"}, {"method": "r²SCAN+rVV10's bands alone, averaged over about 0.1 eV", "program": "our DFT code", "values": {"Sommerfeld coefficient": 4.31}, "minus_measured": {"Sommerfeld coefficient": -6.69}, "vCPU_hours": 0.14, "longest_run": "Our DFT code, r²SCAN+rVV10 single point (12 atoms, 108 k-points, spin-polarised, light settings): 16 s on 4 vCPUs (Intel Xeon)"}, {"method": "SCAN's bands alone, averaged over about 0.1 eV", "program": "VASP 6.6.1", "values": {"Sommerfeld coefficient": 4.41}, "minus_measured": {"Sommerfeld coefficient": -6.59}}]}, "without_a_value": [{"methods": ["OFR2 in VASP"], "why": "Our set-up doesn't run it."}]}